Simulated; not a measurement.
{"formula": "GdNi", "space_group": "Cmcm", "property": "cell", "units": {"volume": "Å³ per atom", "a": "Å", "b": "Å", "c": "Å"}, "notes": ["The measured volume is a single paper's, mostly at room temperature, and other papers' can differ from it by 1 or 2%.", "A calculated cell leaves out zero-point and thermal expansion, unless its method names them.", "The starting structure is a measured one from the Crystallography Open Database, with 4 atoms in the primitive cell.", "Each ground state has the lowest of a few collinear magnetic orders, which needn't be the real crystal's.", "A method without structure_from relaxed the crystal itself. Its time sums all of its runs on this crystal, with any search of magnetic orders. A method with structure_from starts from that ground state, whose runs its time leaves out, and so does one with relaxed_again_from, which then relaxes the crystal by its own method. Runs on elements and free atoms, which many crystals share, are mostly left out too. Machines differ, so like runs' times can differ severalfold. K-points are counted before symmetry."], "measured": [{"quantity": "volume", "value": 20.66, "conditions": "at an unlisted temperature", "source": "Blanco et al., Journal of Physics: Condensed Matter 4, 8233, 1992; COD 1539780"}, {"quantity": "a", "value": 3.778, "conditions": "at an unlisted temperature", "source": "Blanco et al., Journal of Physics: Condensed Matter 4, 8233, 1992; COD 1539780"}, {"quantity": "b", "value": 10.365, "conditions": "at an unlisted temperature", "source": "Blanco et al., Journal of Physics: Condensed Matter 4, 8233, 1992; COD 1539780"}, {"quantity": "c", "value": 4.221, "conditions": "at an unlisted temperature", "source": "Blanco et al., Journal of Physics: Condensed Matter 4, 8233, 1992; COD 1539780"}], "calculated": {"learned potentials": [{"method": "MACE-MPA-0 (a learned potential that was trained on PBE), at its own relaxed structure and not DFT's", "program": "UPET 0.3.1; MACE 0.3.16; ASE 3.30", "calculation": "a look by learned potentials", "values": {"volume": 20.71}, "minus_measured": {"volume": 0.05}, "vCPU_hours": 0.36, "longest_run": "The learned potentials MACE-MPA-0, PET-OMat and PET-OMATPES, relaxation in each (24 atoms): 35 s on 4 vCPUs (Intel Xeon)", "time_is_shared_with": ["PET-OMATPES", "PET-OMat"]}, {"method": "PET-OMat (a learned potential that was trained on PBE), at its own relaxed structure and not DFT's", "program": "UPET 0.3.1; MACE 0.3.16; ASE 3.30", "calculation": "a look by learned potentials", "values": {"volume": 20.61}, "minus_measured": {"volume": -0.05}, "vCPU_hours": 0.36, "longest_run": "The learned potentials MACE-MPA-0, PET-OMat and PET-OMATPES, relaxation in each (24 atoms): 35 s on 4 vCPUs (Intel Xeon)", "time_is_shared_with": ["PET-OMATPES", "MACE-MPA-0"]}, {"method": "PET-OMATPES (a learned potential that was trained on r²SCAN), at its own relaxed structure and not DFT's", "program": "UPET 0.3.1; MACE 0.3.16; ASE 3.30", "calculation": "a look by learned potentials", "values": {"volume": 20.33}, "minus_measured": {"volume": -0.33}, "vCPU_hours": 0.36, "longest_run": "The learned potentials MACE-MPA-0, PET-OMat and PET-OMATPES, relaxation in each (24 atoms): 35 s on 4 vCPUs (Intel Xeon)", "time_is_shared_with": ["PET-OMat", "MACE-MPA-0"]}], "the local density approximation": [{"method": "LDA", "program": "our DFT code", "values": {"volume": 18.66, "a": 3.62, "b": 9.982, "c": 4.13}, "minus_measured": {"volume": -2.0, "a": -0.158, "b": -0.383, "c": -0.091}, "volume_above_measured_percent": -9.7, "magnetic_order": "antiferromagnetic", "vCPU_hours": 1.3, "longest_run": "Our DFT code, LDA single point with band energies (8 atoms, 1,440 k-points, bands at 420 k-points, spin-polarised): 2.6 min on 16 vCPUs (AMD EPYC)"}], "GGAs": [{"method": "AM05", "program": "VASP 6.6.1", "values": {"volume": 19.5, "a": 3.675, "b": 10.163, "c": 4.177}, "minus_measured": {"volume": -1.16, "a": -0.103, "b": -0.202, "c": -0.044}, "volume_above_measured_percent": -5.6, "magnetic_order": "antiferromagnetic, undecided"}, {"method": "BLYP", "program": "our DFT code", "values": {"volume": 21.57, "a": 3.841, "b": 10.546, "c": 4.26}, "minus_measured": {"volume": 0.91, "a": 0.063, "b": 0.181, "c": 0.039}, "volume_above_measured_percent": 4.4, "magnetic_order": "antiferromagnetic", "vCPU_hours": 0.88, "longest_run": "Our DFT code, BLYP single point with band energies (8 atoms, 1,280 k-points, bands at 378 k-points, spin-polarised): 64 s on 16 vCPUs (Intel Xeon)"}, {"method": "PBE", "program": "VASP 6.6.1", "values": {"volume": 20.69, "a": 3.774, "b": 10.392, "c": 4.22}, "minus_measured": {"volume": 0.03, "a": -0.004, "b": 0.027, "c": -0.001}, "volume_above_measured_percent": 0.1, "magnetic_order": "antiferromagnetic, undecided"}, {"method": "PBE", "program": "our DFT code", "values": {"volume": 20.62, "a": 3.764, "b": 10.371, "c": 4.227}, "minus_measured": {"volume": -0.04, "a": -0.014, "b": 0.006, "c": 0.006}, "volume_above_measured_percent": -0.2, "magnetic_order": "antiferromagnetic, undecided", "vCPU_hours": 1.1, "longest_run": "Our DFT code, PBE relaxation (8 atoms, 1,280 k-points, spin-polarised, 5 steps): 71 s on 16 vCPUs (Intel Xeon)"}, {"method": "PBEsol", "program": "our DFT code", "values": {"volume": 19.45, "a": 3.679, "b": 10.128, "c": 4.177}, "minus_measured": {"volume": -1.21, "a": -0.099, "b": -0.237, "c": -0.044}, "volume_above_measured_percent": -5.8, "magnetic_order": "antiferromagnetic", "vCPU_hours": 1.3, "longest_run": "Our DFT code, PBEsol relaxation (4 atoms, 3,000 k-points, spin-polarised, 6 steps): 1.7 min on 16 vCPUs (AMD EPYC)"}, {"method": "PBEsol", "program": "VASP 6.6.1", "values": {"volume": 19.45, "a": 3.688, "b": 10.114, "c": 4.172}, "minus_measured": {"volume": -1.21, "a": -0.09, "b": -0.251, "c": -0.049}, "volume_above_measured_percent": -5.9, "magnetic_order": "antiferromagnetic, undecided"}, {"method": "revPBE", "program": "our DFT code", "values": {"volume": 21.25, "a": 3.826, "b": 10.535, "c": 4.219}, "minus_measured": {"volume": 0.59, "a": 0.048, "b": 0.17, "c": -0.002}, "volume_above_measured_percent": 2.9, "magnetic_order": "antiferromagnetic, undecided", "vCPU_hours": 1.0, "longest_run": "Our DFT code, revPBE single point (8 atoms, 1,280 k-points, spin-polarised): 73 s on 16 vCPUs (Intel Xeon)"}, {"method": "RPBE", "program": "our DFT code", "values": {"volume": 21.48, "a": 3.841, "b": 10.58, "c": 4.229}, "minus_measured": {"volume": 0.82, "a": 0.063, "b": 0.215, "c": 0.008}, "volume_above_measured_percent": 4.0, "magnetic_order": "antiferromagnetic, undecided", "vCPU_hours": 1.1, "longest_run": "Our DFT code, RPBE relaxation (4 atoms, 2,808 k-points, spin-polarised, 6 steps): 65 s on 16 vCPUs (Intel Xeon)"}], "GGAs with dispersion forces": [{"method": "BEEF-vdW", "program": "VASP 6.6.1", "values": {"volume": 21.17, "a": 3.79, "b": 10.486, "c": 4.261}, "minus_measured": {"volume": 0.51, "a": 0.012, "b": 0.121, "c": 0.04}, "volume_above_measured_percent": 2.5, "magnetic_order": "antiferromagnetic, undecided"}, {"method": "optB86b-vdW", "program": "VASP 6.6.1", "values": {"volume": 19.97, "a": 3.71, "b": 10.249, "c": 4.2}, "minus_measured": {"volume": -0.69, "a": -0.068, "b": -0.116, "c": -0.021}, "volume_above_measured_percent": -3.4, "magnetic_order": "antiferromagnetic, undecided"}, {"method": "optB88-vdW", "program": "VASP 6.6.1", "values": {"volume": 20.25, "a": 3.734, "b": 10.291, "c": 4.217}, "minus_measured": {"volume": -0.41, "a": -0.044, "b": -0.074, "c": -0.004}, "volume_above_measured_percent": -2.0, "magnetic_order": "antiferromagnetic, undecided"}, {"method": "PBE+D3", "program": "our DFT code", "values": {"volume": 19.59, "a": 3.674, "b": 10.138, "c": 4.207}, "minus_measured": {"volume": -1.07, "a": -0.104, "b": -0.227, "c": -0.014}, "volume_above_measured_percent": -5.2, "magnetic_order": "antiferromagnetic", "vCPU_hours": 1.0, "longest_run": "Our DFT code, PBE+D3 single point (8 atoms, 200 k-points, spin-polarised, light settings): 46 s on 4 vCPUs (Intel Xeon)"}, {"method": "rev-vdW-DF2", "program": "VASP 6.6.1", "values": {"volume": 20.06, "a": 3.717, "b": 10.255, "c": 4.209}, "minus_measured": {"volume": -0.6, "a": -0.061, "b": -0.11, "c": -0.012}, "volume_above_measured_percent": -2.9, "magnetic_order": "antiferromagnetic, undecided"}, {"method": "revPBE+D3", "program": "our DFT code", "values": {"volume": 19.26, "a": 3.635, "b": 10.083, "c": 4.204}, "minus_measured": {"volume": -1.4, "a": -0.143, "b": -0.282, "c": -0.017}, "volume_above_measured_percent": -6.8, "magnetic_order": "antiferromagnetic", "vCPU_hours": 1.5, "longest_run": "Our DFT code, revPBE+D3 relaxation (8 atoms, 1,440 k-points, spin-polarised, 4 steps): 94 s on 16 vCPUs (AMD EPYC)"}, {"method": "rVV10", "program": "VASP 6.6.1", "values": {"volume": 20.78, "a": 3.778, "b": 10.364, "c": 4.245}, "minus_measured": {"volume": 0.12, "a": 0.0, "b": -0.001, "c": 0.024}, "volume_above_measured_percent": 0.6, "magnetic_order": "antiferromagnetic, undecided"}, {"method": "vdW-DF-cx", "program": "VASP 6.6.1", "values": {"volume": 19.62, "a": 3.685, "b": 10.165, "c": 4.19}, "minus_measured": {"volume": -1.04, "a": -0.093, "b": -0.2, "c": -0.031}, "volume_above_measured_percent": -5.0, "magnetic_order": "antiferromagnetic, undecided"}, {"method": "vdW-DF2", "program": "VASP 6.6.1", "values": {"volume": 22.23, "a": 3.844, "b": 10.703, "c": 4.323}, "minus_measured": {"volume": 1.57, "a": 0.066, "b": 0.338, "c": 0.102}, "volume_above_measured_percent": 7.6, "magnetic_order": "antiferromagnetic, undecided"}, {"method": "vdW-DF3-opt2", "program": "VASP 6.6.1", "values": {"volume": 19.93, "a": 3.708, "b": 10.229, "c": 4.204}, "minus_measured": {"volume": -0.73, "a": -0.07, "b": -0.136, "c": -0.017}, "volume_above_measured_percent": -3.5, "magnetic_order": "antiferromagnetic, undecided"}], "meta-GGAs": [{"method": "LAK", "program": "VASP 6.6.1", "values": {"volume": 21.79, "a": 3.855, "b": 10.587, "c": 4.272}, "minus_measured": {"volume": 1.13, "a": 0.077, "b": 0.222, "c": 0.051}, "volume_above_measured_percent": 5.5, "magnetic_order": "ferrimagnetic"}, {"method": "r²SCAN", "program": "our DFT code", "values": {"volume": 20.36, "a": 3.773, "b": 10.36, "c": 4.166}, "minus_measured": {"volume": -0.3, "a": -0.005, "b": -0.005, "c": -0.055}, "volume_above_measured_percent": -1.5, "magnetic_order": "ferromagnetic", "vCPU_hours": 0.84, "longest_run": "Our DFT code, r²SCAN relaxation (4 atoms, 2,560 k-points, spin-polarised, 6 steps): 92 s on 4 vCPUs (Intel Xeon 6975P-C)"}, {"method": "r²SCAN", "program": "VASP 6.6.1", "values": {"volume": 20.38, "a": 3.781, "b": 10.384, "c": 4.153}, "minus_measured": {"volume": -0.28, "a": 0.003, "b": 0.019, "c": -0.068}, "volume_above_measured_percent": -1.4, "magnetic_order": "ferromagnetic"}, {"method": "r²SCAN", "program": "ABINIT 10.8.3", "values": {"volume": 20.49, "a": 3.793, "b": 10.389, "c": 4.161}, "minus_measured": {"volume": -0.17, "a": 0.015, "b": 0.024, "c": -0.06}, "volume_above_measured_percent": -0.8, "magnetic_order": "ferromagnetic"}, {"method": "r²SCAN+D3", "program": "our DFT code", "values": {"volume": 19.89, "a": 3.736, "b": 10.256, "c": 4.152}, "minus_measured": {"volume": -0.77, "a": -0.042, "b": -0.109, "c": -0.069}, "volume_above_measured_percent": -3.8, "magnetic_order": "ferromagnetic", "vCPU_hours": 1.2, "longest_run": "Our DFT code, r²SCAN+D3 single point (8 atoms, 1,440 k-points, spin-polarised): 77 s on 16 vCPUs (Intel Xeon)"}, {"method": "r²SCAN+D4", "program": "our DFT code", "values": {"volume": 20.13, "a": 3.755, "b": 10.307, "c": 4.162}, "minus_measured": {"volume": -0.53, "a": -0.023, "b": -0.058, "c": -0.059}, "volume_above_measured_percent": -2.6, "magnetic_order": "ferromagnetic", "vCPU_hours": 1.8, "longest_run": "Our DFT code, r²SCAN+D4 relaxation (8 atoms, 1,280 k-points, spin-polarised, 6 steps): 2.9 min on 16 vCPUs (Intel Xeon)"}, {"method": "r²SCAN+rVV10", "program": "our DFT code", "values": {"volume": 20.01, "a": 3.748, "b": 10.285, "c": 4.152}, "minus_measured": {"volume": -0.65, "a": -0.03, "b": -0.08, "c": -0.069}, "volume_above_measured_percent": -3.2, "magnetic_order": "ferromagnetic", "vCPU_hours": 1.8, "longest_run": "Our DFT code, r²SCAN+rVV10 relaxation (8 atoms, 1,280 k-points, spin-polarised, 6 steps): 1.9 min on 16 vCPUs (Intel Xeon)"}], "hybrid functionals": [{"method": "B3LYP", "program": "our DFT code", "values": {"volume": 21.16, "a": 3.766, "b": 10.192, "c": 4.409}, "minus_measured": {"volume": 0.5, "a": -0.012, "b": -0.173, "c": 0.188}, "volume_above_measured_percent": 2.4, "magnetic_order": "ferromagnetic, undecided", "vCPU_hours": 26, "longest_run": "Our DFT code, B3LYP relaxation (8 atoms, 144 k-points, spin-polarised, 7 steps): 40 min on 16 vCPUs (AMD EPYC)"}, {"method": "HSE06", "program": "our DFT code", "values": {"volume": 20.59, "a": 3.733, "b": 10.219, "c": 4.318}, "minus_measured": {"volume": -0.07, "a": -0.045, "b": -0.146, "c": 0.097}, "volume_above_measured_percent": -0.3, "magnetic_order": "ferromagnetic, undecided", "vCPU_hours": 19, "longest_run": "Our DFT code, HSE06 relaxation (8 atoms, 144 k-points, spin-polarised, 6 steps): 28 min on 16 vCPUs (AMD EPYC)"}, {"method": "HSE06+D3", "program": "our DFT code", "values": {"volume": 19.14, "a": 3.601, "b": 9.908, "c": 4.291}, "minus_measured": {"volume": -1.52, "a": -0.177, "b": -0.457, "c": 0.07}, "volume_above_measured_percent": -7.4, "magnetic_order": "ferromagnetic, undecided", "vCPU_hours": 28, "longest_run": "Our DFT code, HSE06+D3 relaxation (8 atoms, 144 k-points, spin-polarised, 12 steps): 62 min on 16 vCPUs (Intel Xeon)"}, {"method": "HSEsol", "program": "our DFT code", "values": {"volume": 19.73, "a": 3.657, "b": 9.996, "c": 4.318}, "minus_measured": {"volume": -0.93, "a": -0.121, "b": -0.369, "c": 0.097}, "volume_above_measured_percent": -4.5, "magnetic_order": "ferromagnetic, undecided", "vCPU_hours": 30, "longest_run": "Our DFT code, HSEsol relaxation (8 atoms, 144 k-points, spin-polarised, 6 steps): 60 min on 16 vCPUs (Intel Xeon)"}, {"method": "PBE0", "program": "our DFT code", "values": {"volume": 20.59, "a": 3.741, "b": 10.217, "c": 4.31}, "minus_measured": {"volume": -0.07, "a": -0.037, "b": -0.148, "c": 0.089}, "volume_above_measured_percent": -0.3, "magnetic_order": "ferromagnetic, undecided", "vCPU_hours": 38, "longest_run": "Our DFT code, PBE0 relaxation (8 atoms, 144 k-points, spin-polarised, 9 steps): 70 min on 16 vCPUs (Intel Xeon)"}, {"method": "r²SCAN0", "program": "our DFT code", "values": {"volume": 20.49, "a": 3.657, "b": 10.279, "c": 4.36}, "minus_measured": {"volume": -0.17, "a": -0.121, "b": -0.086, "c": 0.139}, "volume_above_measured_percent": -0.8, "magnetic_order": "antiferromagnetic, undecided", "vCPU_hours": 58, "longest_run": "Our DFT code, r²SCAN0 relaxation (8 atoms, 144 k-points, spin-polarised, 7 steps): 1.8 h on 16 vCPUs (Intel Xeon)"}, {"method": "r²SCANh", "program": "our DFT code", "values": {"volume": 20.38, "a": 3.751, "b": 10.268, "c": 4.234}, "minus_measured": {"volume": -0.28, "a": -0.027, "b": -0.097, "c": 0.013}, "volume_above_measured_percent": -1.4, "magnetic_order": "ferromagnetic, undecided", "vCPU_hours": 16, "longest_run": "Our DFT code, r²SCANh relaxation (8 atoms, 144 k-points, spin-polarised, 5 steps): 22 min on 16 vCPUs (AMD EPYC)"}]}, "without_a_value": [{"methods": ["PBE+U in our DFT code"], "why": "Our set-up doesn't run it: PBE+U's Hubbard U and elements' energies were fitted to oxides, and don't hold in an alloy."}, {"methods": ["SCAN in VASP"], "why": "Our set-up doesn't run it."}, {"methods": ["revTPSS in VASP"], "why": "Our set-up doesn't run it."}, {"methods": ["MS2 in VASP"], "why": "Our set-up doesn't run it."}, {"methods": ["r²SCAN-L in VASP"], "why": "Our set-up doesn't run it."}, {"methods": ["OFR2 in VASP"], "why": "Our set-up doesn't run it."}]}